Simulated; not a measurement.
{"formula": "CoNb2O6", "space_group": "Pbcn", "property": "cell", "units": {"volume": "Å³ per atom", "a": "Å", "b": "Å", "c": "Å"}, "notes": ["The measured volume is a single paper's, mostly at room temperature, and other papers' can differ from it by 1 or 2%.", "A calculated cell leaves out zero-point and thermal expansion, unless its method names them.", "The starting structure is a measured one from the Crystallography Open Database, with 36 atoms in the primitive cell.", "The ground states with a U are in r²SCAN+U (U = 2.3 eV on Co) and PBE+U (U = 3.32 eV on Co).", "Each ground state has the lowest of a few collinear magnetic orders, which needn't be the real crystal's.", "A method without structure_from relaxed the crystal itself. Its time sums all of its runs on this crystal, with any search of magnetic orders. A method with structure_from starts from that ground state, whose runs its time leaves out, and so does one with relaxed_again_from, which then relaxes the crystal by its own method. Runs on elements and free atoms, which many crystals share, are mostly left out too. Machines differ, so like runs' times can differ severalfold. K-points are counted before symmetry."], "measured": [{"quantity": "volume", "value": 11.32, "conditions": "at an unlisted temperature", "source": "Weitzel, Zeitschrift für Kristallographie 144, 238, 1976; COD 8103680"}, {"quantity": "a", "value": 14.148, "conditions": "at an unlisted temperature", "source": "Weitzel, Zeitschrift für Kristallographie 144, 238, 1976; COD 8103680"}, {"quantity": "b", "value": 5.712, "conditions": "at an unlisted temperature", "source": "Weitzel, Zeitschrift für Kristallographie 144, 238, 1976; COD 8103680"}, {"quantity": "c", "value": 5.045, "conditions": "at an unlisted temperature", "source": "Weitzel, Zeitschrift für Kristallographie 144, 238, 1976; COD 8103680"}], "calculated": {"the local density approximation": [{"method": "LDA", "program": "dft", "notes": ["The ground state's runs didn't search the filling of the open d or f shell, so a state of lower energy, perhaps with a gap, may have been missed."], "values": {"volume": 10.28, "a": 13.581, "b": 5.501, "c": 4.952}, "minus_measured": {"volume": -1.04, "a": -0.567, "b": -0.211, "c": -0.093}, "volume_above_measured_percent": -9.3, "magnetic_order": "antiferromagnetic, undecided", "vCPU_hours": 13, "longest_run": "LDA single point (72 atoms, 30 k-points, spin-polarised, light settings): 12 min on 4 vCPUs (Intel Xeon)"}], "GGAs": [{"method": "BLYP", "program": "dft", "values": {"volume": 11.95, "a": 14.337, "b": 5.858, "c": 5.122}, "minus_measured": {"volume": 0.63, "a": 0.189, "b": 0.146, "c": 0.077}, "volume_above_measured_percent": 5.5, "magnetic_order": "ferromagnetic, undecided", "vCPU_hours": 3.7, "longest_run": "BLYP single point with band energies (36 atoms, 96 k-points, bands at 91 k-points, spin-polarised): 3.4 min on 16 vCPUs (Intel Xeon)"}, {"method": "PBE", "program": "dft", "values": {"volume": 11.53, "a": 14.206, "b": 5.777, "c": 5.058}, "minus_measured": {"volume": 0.21, "a": 0.058, "b": 0.065, "c": 0.013}, "volume_above_measured_percent": 1.8, "magnetic_order": "ferromagnetic, undecided", "vCPU_hours": 2.9, "longest_run": "PBE single point (36 atoms, 32 k-points, spin-polarised, light settings): 63 s on 16 vCPUs (Intel Xeon)"}, {"method": "PBEsol", "program": "dft", "notes": ["The ground state's runs didn't search the filling of the open d or f shell, so a state of lower energy, perhaps with a gap, may have been missed."], "values": {"volume": 11.03, "a": 14.042, "b": 5.675, "c": 4.985}, "minus_measured": {"volume": -0.29, "a": -0.106, "b": -0.037, "c": -0.06}, "volume_above_measured_percent": -2.6, "magnetic_order": "ferromagnetic, undecided", "vCPU_hours": 4.7, "longest_run": "PBEsol single point (72 atoms, 30 k-points, spin-polarised, light settings): 2.0 min on 16 vCPUs (Intel Xeon)"}, {"method": "revPBE", "program": "dft", "values": {"volume": 11.82, "a": 14.319, "b": 5.837, "c": 5.09}, "minus_measured": {"volume": 0.5, "a": 0.171, "b": 0.125, "c": 0.045}, "volume_above_measured_percent": 4.3, "magnetic_order": "ferromagnetic, undecided", "vCPU_hours": 3.9, "longest_run": "revPBE single point (72 atoms, 24 k-points, spin-polarised, light settings): 2.5 min on 16 vCPUs (Intel Xeon)"}, {"method": "RPBE", "program": "dft", "values": {"volume": 11.93, "a": 14.362, "b": 5.86, "c": 5.102}, "minus_measured": {"volume": 0.61, "a": 0.214, "b": 0.148, "c": 0.057}, "volume_above_measured_percent": 5.3, "magnetic_order": "ferromagnetic, undecided", "vCPU_hours": 2.7, "longest_run": "RPBE single point (72 atoms, 24 k-points, spin-polarised, light settings): 96 s on 16 vCPUs (Intel Xeon)"}], "GGAs with dispersion forces": [{"method": "PBE+D3", "program": "dft", "caution": "Some of these results are doubtful; see the notes after them.", "values": {"volume": 11.34, "a": 14.122, "b": 5.739, "c": 5.036}, "minus_measured": {"volume": 0.02, "a": -0.026, "b": 0.027, "c": -0.009}, "volume_above_measured_percent": 0.1, "magnetic_order": "ferromagnetic, undecided", "vCPU_hours": 3.1, "longest_run": "PBE+D3 single point with band energies (36 atoms, 96 k-points, bands at 4 k-points, spin-polarised): 78 s on 16 vCPUs (Intel Xeon)", "notes_on_the_results": {"notes": ["D3's coefficients change steeply with this crystal's size, which may have given it a false cell, energy, modulus or magnetic order."]}}, {"method": "revPBE+D3", "program": "dft", "caution": "Some of these results are doubtful; see the notes after them.", "values": {"volume": 11.34, "a": 14.108, "b": 5.745, "c": 5.036}, "minus_measured": {"volume": 0.02, "a": -0.04, "b": 0.033, "c": -0.009}, "volume_above_measured_percent": 0.1, "magnetic_order": "ferromagnetic, undecided", "vCPU_hours": 6.3, "longest_run": "revPBE+D3 single point (72 atoms, 48 k-points, spin-polarised): 3.9 min on 16 vCPUs (Intel Xeon)", "notes_on_the_results": {"notes": ["D3's coefficients change steeply with this crystal's size, which may have given it a false cell, energy, modulus or magnetic order."]}}], "meta-GGAs": [{"method": "r²SCAN", "program": "dft", "values": {"volume": 11.29, "a": 14.108, "b": 5.724, "c": 5.032}, "minus_measured": {"volume": -0.03, "a": -0.04, "b": 0.012, "c": -0.013}, "volume_above_measured_percent": -0.3, "magnetic_order": "ferromagnetic, undecided", "vCPU_hours": 2.7, "longest_run": "r²SCAN single point (72 atoms, 48 k-points, spin-polarised): 78 s on 16 vCPUs (AMD EPYC)"}, {"method": "r²SCAN+D3", "program": "dft", "values": {"volume": 11.24, "a": 14.093, "b": 5.712, "c": 5.026}, "minus_measured": {"volume": -0.08, "a": -0.055, "b": 0.0, "c": -0.019}, "volume_above_measured_percent": -0.8, "magnetic_order": "ferromagnetic, undecided", "vCPU_hours": 2.6, "longest_run": "r²SCAN+D3 single point (36 atoms, 96 k-points, spin-polarised): 1.9 min on 16 vCPUs (Intel Xeon)"}, {"method": "r²SCAN+D4", "program": "dft", "values": {"volume": 11.21, "a": 14.081, "b": 5.708, "c": 5.022}, "minus_measured": {"volume": -0.11, "a": -0.067, "b": -0.004, "c": -0.023}, "volume_above_measured_percent": -1.0, "magnetic_order": "ferromagnetic, undecided", "vCPU_hours": 3.7, "longest_run": "r²SCAN+D4 single point (72 atoms, 48 k-points, spin-polarised): 3.5 min on 16 vCPUs (Intel Xeon)"}, {"method": "r²SCAN+rVV10", "program": "dft", "values": {"volume": 11.18, "a": 14.064, "b": 5.7, "c": 5.019}, "minus_measured": {"volume": -0.14, "a": -0.084, "b": -0.012, "c": -0.026}, "volume_above_measured_percent": -1.3, "magnetic_order": "ferromagnetic, undecided", "vCPU_hours": 2.9, "longest_run": "r²SCAN+rVV10 single point (72 atoms, 48 k-points, spin-polarised): 83 s on 16 vCPUs (Intel Xeon)"}], "functionals with a Hubbard U": [{"method": "PBE+U", "program": "dft", "values": {"volume": 11.72, "a": 14.276, "b": 5.815, "c": 5.083}, "minus_measured": {"volume": 0.4, "a": 0.128, "b": 0.103, "c": 0.038}, "volume_above_measured_percent": 3.5, "magnetic_order": "ferromagnetic, undecided", "vCPU_hours": 3.5, "longest_run": "PBE+U search for the lowest filling of the orbitals (36 atoms, 9 k-points, spin-polarised, light settings): 5.0 min on 4 vCPUs (Intel Xeon)"}, {"method": "r²SCAN+U", "program": "dft", "values": {"volume": 11.4, "a": 14.157, "b": 5.744, "c": 5.046}, "minus_measured": {"volume": 0.08, "a": 0.009, "b": 0.032, "c": 0.001}, "volume_above_measured_percent": 0.6, "magnetic_order": "ferromagnetic, undecided", "vCPU_hours": 3.5, "longest_run": "r²SCAN+U search for the lowest filling of the orbitals (36 atoms, 9 k-points, spin-polarised, light settings): 7.0 min on 4 vCPUs (AMD EPYC)"}], "hybrid functionals": [{"method": "B3LYP", "program": "dft", "values": {"volume": 11.67, "a": 14.24, "b": 5.803, "c": 5.084}, "minus_measured": {"volume": 0.35, "a": 0.092, "b": 0.091, "c": 0.039}, "volume_above_measured_percent": 3.0, "magnetic_order": "ferromagnetic, undecided", "vCPU_hours": 28, "longest_run": "B3LYP single point (72 atoms, 3 k-points, spin-polarised): 28 min on 32 vCPUs (Intel Xeon)"}, {"method": "HSE06", "program": "dft", "values": {"volume": 11.34, "a": 14.147, "b": 5.737, "c": 5.032}, "minus_measured": {"volume": 0.02, "a": -0.001, "b": 0.025, "c": -0.013}, "volume_above_measured_percent": 0.2, "magnetic_order": "ferromagnetic, undecided", "vCPU_hours": 20, "longest_run": "HSE06 single point (72 atoms, 3 k-points, spin-polarised): 18 min on 32 vCPUs (Intel Xeon)"}, {"method": "HSE06+D3", "program": "dft", "caution": "Some of these results are doubtful; see the notes after them.", "values": {"volume": 11.11, "a": 14.051, "b": 5.689, "c": 5.002}, "minus_measured": {"volume": -0.21, "a": -0.097, "b": -0.023, "c": -0.043}, "volume_above_measured_percent": -1.9, "magnetic_order": "ferromagnetic, undecided", "vCPU_hours": 19, "longest_run": "HSE06+D3 single point (72 atoms, 3 k-points, spin-polarised): 14 min on 32 vCPUs (Intel Xeon)", "notes_on_the_results": {"notes": ["D3's coefficients change steeply with this crystal's size, which may have given it a false cell, energy, modulus or magnetic order."]}}, {"method": "HSEsol", "program": "dft", "values": {"volume": 11.03, "a": 14.02, "b": 5.673, "c": 4.993}, "minus_measured": {"volume": -0.29, "a": -0.128, "b": -0.039, "c": -0.052}, "volume_above_measured_percent": -2.6, "magnetic_order": "ferromagnetic, undecided", "vCPU_hours": 40, "longest_run": "HSEsol relaxation (72 atoms, 3 k-points, spin-polarised, 6 steps): 22 min on 32 vCPUs (AMD EPYC)"}, {"method": "PBE0", "program": "dft", "values": {"volume": 11.34, "a": 14.143, "b": 5.736, "c": 5.032}, "minus_measured": {"volume": 0.02, "a": -0.005, "b": 0.024, "c": -0.013}, "volume_above_measured_percent": 0.1, "magnetic_order": "ferromagnetic, undecided", "vCPU_hours": 24, "longest_run": "PBE0 single point (72 atoms, 3 k-points, spin-polarised): 21 min on 32 vCPUs (Intel Xeon)"}, {"method": "r²SCAN0", "program": "dft", "values": {"volume": 11.2, "a": 14.095, "b": 5.703, "c": 5.017}, "minus_measured": {"volume": -0.12, "a": -0.053, "b": -0.009, "c": -0.028}, "volume_above_measured_percent": -1.1, "magnetic_order": "ferromagnetic, undecided", "vCPU_hours": 17, "longest_run": "r²SCAN0 relaxation (72 atoms, 3 k-points, spin-polarised, 8 steps): 9.0 min on 32 vCPUs (Intel Xeon)"}, {"method": "r²SCANh", "program": "dft", "values": {"volume": 11.26, "a": 14.107, "b": 5.719, "c": 5.027}, "minus_measured": {"volume": -0.06, "a": -0.041, "b": 0.007, "c": -0.018}, "volume_above_measured_percent": -0.5, "magnetic_order": "ferromagnetic, undecided", "vCPU_hours": 19, "longest_run": "r²SCANh single point (72 atoms, 3 k-points, spin-polarised): 15 min on 32 vCPUs (Intel Xeon)"}]}}